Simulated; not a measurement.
{"formula": "Sr2TiO4", "space_group": "I4/mmm", "property": "permittivity and refractive index", "units": {}, "notes": ["A static permittivity can change greatly with temperature where a phonon is soft.", "The starting structure is a measured one from the Crystallography Open Database, with 7 atoms in the primitive cell.", "A method without structure_from relaxed the crystal itself. Its time sums all of its runs on this crystal, with any search of magnetic orders. A method with structure_from starts from that ground state, whose runs its time leaves out, and so does one with relaxed_again_from, which then relaxes the crystal by its own method. Runs on elements and free atoms, which many crystals share, are mostly left out too. Machines differ, so like runs' times can differ severalfold. K-points are counted before symmetry."], "measured": [{"quantity": "static permittivity", "value": 39.41, "conditions": "by microwave dielectric resonance, on a polycrystal", "source": "Yang et al., Materials, 2023"}], "calculated": {"the local density approximation": [{"method": "LDA", "program": "our DFT code", "structure_from": "LDA", "calculation": "the dielectric response", "values": {"static permittivity": 52.1}, "details": {"static permittivity": "a mean over directions, with 68.9 along a and 18.6 along c of the calculated I4/mmm cell"}, "minus_measured": {"static permittivity": 12.7}, "vCPU_hours": 0.14, "longest_run": "Our DFT code, LDA DFPT Γ-point phonons, permittivity and Born charges with their ground state (7 atoms, 147 k-points, 256-point k-mesh for the field's response in a reduced basis): 2.1 min on 4 vCPUs (Intel Xeon)"}], "GGAs": [{"method": "PBE", "program": "our DFT code", "structure_from": "PBE", "calculation": "the dielectric response", "values": {"static permittivity": 125}, "details": {"static permittivity": "a mean over directions, with 176 along a and 21.8 along c of the calculated I4/mmm cell"}, "minus_measured": {"static permittivity": 86}, "vCPU_hours": 0.12, "longest_run": "Our DFT code, PBE DFPT Γ-point phonons, permittivity and Born charges with their ground state (7 atoms, 147 k-points, 256-point k-mesh for the field's response in a reduced basis): 1.7 min on 4 vCPUs (Intel Xeon)"}, {"method": "PBEsol", "program": "our DFT code", "structure_from": "PBEsol", "calculation": "the dielectric response", "values": {"static permittivity": 64.5}, "details": {"static permittivity": "a mean over directions, with 86.9 along a and 19.8 along c of the calculated I4/mmm cell"}, "minus_measured": {"static permittivity": 25.1}, "vCPU_hours": 0.23, "longest_run": "Our DFT code, PBEsol DFPT Γ-point phonons, permittivity and Born charges with their ground state (7 atoms, 147 k-points, 256-point k-mesh for the field's response in a reduced basis): 3.4 min on 4 vCPUs (Intel Xeon)"}], "GGAs with dispersion forces": [{"method": "PBE+D3", "program": "our DFT code", "structure_from": "PBE+D3", "calculation": "the dielectric response", "values": {"static permittivity": 69.3}, "details": {"static permittivity": "a mean over directions, with 93.8 along a and 20.3 along c of the calculated I4/mmm cell"}, "minus_measured": {"static permittivity": 29.9}, "vCPU_hours": 0.11, "longest_run": "Our DFT code, PBE+D3 DFPT Γ-point phonons, permittivity and Born charges with their ground state (7 atoms, 147 k-points, 256-point k-mesh for the field's response in a reduced basis): 1.7 min on 4 vCPUs (Intel Xeon)"}, {"method": "revPBE+D3", "program": "our DFT code", "structure_from": "revPBE+D3", "calculation": "the dielectric response", "values": {"static permittivity": 68.2}, "details": {"static permittivity": "a mean over directions, with 92.1 along a and 20.5 along c of the calculated I4/mmm cell"}, "minus_measured": {"static permittivity": 28.8}, "vCPU_hours": 0.086, "longest_run": "Our DFT code, revPBE+D3 DFPT Γ-point phonons, permittivity and Born charges with their ground state (7 atoms, 147 k-points, 256-point k-mesh for the field's response in a reduced basis): 77 s on 4 vCPUs (AMD EPYC)"}], "meta-GGAs": [{"method": "r²SCAN", "program": "our DFT code", "structure_from": "r²SCAN", "calculation": "the dielectric response", "values": {"static permittivity": 59.7}, "details": {"static permittivity": "a mean over directions, with 80.1 along a and 18.8 along c of the calculated I4/mmm cell"}, "minus_measured": {"static permittivity": 20.3}, "vCPU_hours": 0.74, "longest_run": "Our DFT code, r²SCAN DFPT Γ-point phonons, permittivity and Born charges with their ground state (7 atoms, 147 k-points, 256-point k-mesh for the field's response in a reduced basis, 800-point k-mesh for the sum of the electric susceptibility): 11 min on 4 vCPUs (Intel Xeon)"}, {"method": "r²SCAN", "program": "VASP 6.6.1", "structure_from": "r²SCAN", "calculation": "the dielectric response", "notes": ["VASP calculated the response to a field from finite fields, and the vibrations at Γ from displacements in r²SCAN, for the crystal as our DFT code relaxed it."], "values": {"static permittivity": 61.9}, "details": {"static permittivity": "a mean over directions, with 83.5 along a and 18.9 along c of the calculated I4/mmm cell"}, "minus_measured": {"static permittivity": 22.5}}, {"method": "r²SCAN+D3", "program": "our DFT code", "structure_from": "r²SCAN+D3", "calculation": "the dielectric response", "values": {"static permittivity": 51.0}, "details": {"static permittivity": "a mean over directions, with 67.4 along a and 18.2 along c of the calculated I4/mmm cell"}, "minus_measured": {"static permittivity": 11.6}, "vCPU_hours": 0.29, "longest_run": "Our DFT code, r²SCAN+D3 DFPT Γ-point phonons, permittivity and Born charges with their ground state (7 atoms, 147 k-points, 256-point k-mesh for the field's response in a reduced basis): 4.3 min on 4 vCPUs (Intel Xeon)"}, {"method": "r²SCAN+D4", "program": "our DFT code", "structure_from": "r²SCAN+D4", "calculation": "the dielectric response", "values": {"static permittivity": 55.2}, "details": {"static permittivity": "a mean over directions, with 73.5 along a and 18.5 along c of the calculated I4/mmm cell"}, "minus_measured": {"static permittivity": 15.8}, "vCPU_hours": 0.61, "longest_run": "Our DFT code, r²SCAN DFPT permittivity and Born charges with their ground state (7 atoms, 147 k-points, 256-point k-mesh for the field's response in a reduced basis): 5.0 min on 4 vCPUs (Intel Xeon)"}, {"method": "r²SCAN+rVV10", "program": "our DFT code", "structure_from": "r²SCAN+rVV10", "calculation": "the dielectric response", "values": {"static permittivity": 49.5}, "details": {"static permittivity": "a mean over directions, with 65.2 along a and 18.2 along c of the calculated I4/mmm cell"}, "minus_measured": {"static permittivity": 10.1}, "vCPU_hours": 0.76, "longest_run": "Our DFT code, r²SCAN DFPT permittivity and Born charges with their ground state (7 atoms, 147 k-points, 256-point k-mesh for the field's response in a reduced basis): 6.0 min on 4 vCPUs (Intel Xeon)"}], "hybrid functionals": [{"method": "HSE06", "program": "our DFT code", "structure_from": "HSE06", "calculation": "the dielectric response", "values": {"static permittivity": 64.6}, "details": {"static permittivity": "a mean over directions, with 87.3 along a and 19.2 along c of the calculated I4/mmm cell"}, "minus_measured": {"static permittivity": 25.2}, "vCPU_hours": 6.3, "longest_run": "Our DFT code, HSE06 DFPT Γ-point phonons with their ground state (7 atoms, 147 k-points): 18 min on 16 vCPUs (Intel Xeon)"}, {"method": "HSE06+D3", "program": "our DFT code", "structure_from": "HSE06+D3", "calculation": "the dielectric response", "values": {"static permittivity": 41.6}, "details": {"static permittivity": "a mean over directions, with 53.6 along a and 17.5 along c of the calculated I4/mmm cell"}, "minus_measured": {"static permittivity": 2.2}, "vCPU_hours": 5.9, "longest_run": "Our DFT code, HSE06+D3 DFPT Γ-point phonons with their ground state (7 atoms, 147 k-points): 16 min on 16 vCPUs (Intel Xeon)"}, {"method": "HSEsol", "program": "our DFT code", "structure_from": "HSEsol", "calculation": "the dielectric response", "values": {"static permittivity": 48.0}, "details": {"static permittivity": "a mean over directions, with 63 along a and 17.9 along c of the calculated I4/mmm cell"}, "minus_measured": {"static permittivity": 8.6}, "vCPU_hours": 8.7, "longest_run": "Our DFT code, HSEsol DFPT Γ-point phonons with their ground state (7 atoms, 147 k-points): 28 min on 16 vCPUs (Intel Xeon)"}, {"method": "PBE0", "program": "our DFT code", "structure_from": "PBE0", "calculation": "the dielectric response", "values": {"static permittivity": 66.5}, "details": {"static permittivity": "a mean over directions, with 90.3 along a and 19.1 along c of the calculated I4/mmm cell"}, "minus_measured": {"static permittivity": 27.1}, "vCPU_hours": 5.7, "longest_run": "Our DFT code, PBE0 DFPT Γ-point phonons with their ground state (7 atoms, 147 k-points): 20 min on 16 vCPUs (Intel Xeon)"}, {"method": "r²SCAN0", "program": "our DFT code", "structure_from": "r²SCAN0", "calculation": "the dielectric response", "values": {"static permittivity": 47.1}, "details": {"static permittivity": "a mean over directions, with 61.9 along a and 17.5 along c of the calculated I4/mmm cell"}, "minus_measured": {"static permittivity": 7.7}, "vCPU_hours": 4.8, "longest_run": "Our DFT code, r²SCAN0 DFPT Γ-point phonons with their ground state (7 atoms, 147 k-points): 16 min on 16 vCPUs (Intel Xeon)"}, {"method": "r²SCANh", "program": "our DFT code", "structure_from": "r²SCANh", "calculation": "the dielectric response", "caution": "Some of these results are doubtful; see the notes after them.", "values": {"static permittivity": 55.4}, "details": {"static permittivity": "a mean over directions, with 73.9 along a and 18.3 along c of the calculated I4/mmm cell"}, "minus_measured": {"static permittivity": 16.0}, "vCPU_hours": 5.0, "longest_run": "Our DFT code, r²SCANh DFPT Γ-point phonons with their ground state (7 atoms, 147 k-points): 15 min on 16 vCPUs (Intel Xeon)", "notes_on_the_results": {"notes": ["The field's k-mesh was a little too coarse. So the response is corrected by two thirds of the change that r²SCAN shows from that mesh to a converged one, since HSE06's electronic permittivity changed by about that share in our tests."]}}]}, "without_a_value": [{"methods": ["the dielectric response, on B3LYP in our DFT code"], "why": "It ran, and gave no value of this that we count. Its report says: The static permittivity is too unsure to count as a result. It rests on a polar vibration so soft, at 82 cm⁻¹, that a small error in the forces would change it by more than a fifth."}, {"methods": ["the dielectric response, on RPBE in our DFT code"], "why": "It ran, and gave no value of this that we count. Its report says: The static permittivity is too unsure to count as a result. A polar vibration, at 44i cm⁻¹, is too near zero to tell whether the crystal would distort, since for such a vibration a real frequency under 49 cm⁻¹ can't be told from an imaginary one."}, {"methods": ["the dielectric response, on revPBE in our DFT code"], "why": "It ran, and gave no value of this that we count. Its report says: The static permittivity is too unsure to count as a result. A polar vibration, at 36 cm⁻¹, is too near zero to tell whether the crystal would distort, since for such a vibration a real frequency under 49 cm⁻¹ can't be told from an imaginary one."}, {"methods": ["the dielectric response, on BLYP in our DFT code"], "why": "It ran, and gave no value of this that we count. Its report says: The static permittivity is too unsure to count as a result. A polar vibration, at 11i cm⁻¹, is too near zero to tell whether the crystal would distort, since for such a vibration a real frequency under 50 cm⁻¹ can't be told from an imaginary one."}]}